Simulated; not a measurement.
{"formula": "PbF2", "space_group": "Fm-3m", "property": "thermal expansion", "units": {"linear thermal expansion": "10⁻⁶/K"}, "notes": ["The starting structure is a measured one from the Crystallography Open Database, with 3 atoms in the primitive cell.", "A method without structure_from relaxed the crystal itself. Its time sums all of its runs on this crystal, with any search of magnetic orders. A method with structure_from starts from that ground state, whose runs its time leaves out, and so does one with relaxed_again_from, which then relaxes the crystal by its own method. Runs on elements and free atoms, which many crystals share, are mostly left out too. Machines differ, so like runs' times can differ severalfold. K-points are counted before symmetry."], "notes_on_several_methods": [{"methods": "all", "note": "This first-order formula was chosen here over the full quasi-harmonic one because it matched measured expansions better, and this crystal may have been among those compared."}], "measured": [{"quantity": "linear thermal expansion", "value": 28.5, "conditions": "at 300 K, on a single crystal", "source": "Popov et al., Ionics, 2017"}], "calculated": {"learned potentials": [{"method": "PET-MAD, quasi-harmonic to first order, on a structure that the potential relaxed and DFT didn't, at 300 K", "program": "the learned potential PET-MAD", "relaxed_again_from": "r²SCAN", "calculation": "quasi-harmonic phonons in a learned potential", "values": {"linear thermal expansion": 27.1}, "minus_measured": {"linear thermal expansion": -1.4}, "vCPU_hours": 0.044, "longest_run": "The learned potential PET-MAD, relaxation, and quasi-harmonic phonons in supercells (3-atom unit cell): 29 s on 4 vCPUs (AMD EPYC)"}, {"method": "PET-OMAD, quasi-harmonic to first order, on a structure that the potential relaxed and DFT didn't, at 300 K", "program": "the learned potential PET-OMAD", "relaxed_again_from": "r²SCAN", "calculation": "quasi-harmonic phonons in a learned potential", "values": {"linear thermal expansion": 30.3}, "minus_measured": {"linear thermal expansion": 1.8}, "vCPU_hours": 0.037, "longest_run": "The learned potential PET-OMAD, relaxation, and quasi-harmonic phonons in supercells (3-atom unit cell): 26 s on 4 vCPUs (AMD EPYC)"}], "GGAs": [{"method": "PBEsol, quasi-harmonic to first order, at 300 K, on the crystal relaxed again in that", "program": "The DFT code; the learned potential PET-OMAD; the learned potential PET-MAD; the learned potential PET-OMat", "relaxed_again_from": "r²SCAN", "calculation": "quasi-harmonic phonons", "notes": ["Learned potentials only chose its wavevectors and screened its stability."], "values": {"linear thermal expansion": 30.8}, "minus_measured": {"linear thermal expansion": 2.3}, "vCPU_hours": 0.21, "longest_run": "PBEsol single point (12 atoms, 4×4×4 k-mesh): 15 s on 4 vCPUs (Intel Xeon)"}], "meta-GGAs": [{"method": "r²SCAN, quasi-harmonic to first order, at 300 K", "program": "The DFT code; the learned potential PET-OMAD; the learned potential PET-MAD; the learned potential PET-OMat", "structure_from": "r²SCAN", "calculation": "quasi-harmonic phonons", "notes": ["Learned potentials only chose its wavevectors and screened its stability."], "values": {"linear thermal expansion": 31.2}, "minus_measured": {"linear thermal expansion": 2.7}, "vCPU_hours": 0.3, "longest_run": "r²SCAN single point (12 atoms, 4×4×4 k-mesh): 28 s on 4 vCPUs (Intel Xeon)"}]}, "without_a_value": [{"methods": ["quasi-harmonic phonons in a learned potential (potential: PET-OMat), on r²SCAN"], "why": "It ran, and gave no value of this that we count. Its report says: The expansion isn't settled, since some modes change so steeply with strain that the approximation fails by 300 K, as it does near a soft mode or in a very anharmonic crystal."}]}